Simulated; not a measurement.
{"formula": "SrCl2", "space_group": "Fm-3m", "property": "formation and cohesive energy", "units": {"formation energy": "eV per atom", "cohesive energy": "eV per atom"}, "notes": ["A measured enthalpy of formation is usually for about 298 K, and from the elements in their standard states. It includes zero-point motion and the heat that the compound and its elements take up from 0 K, which a calculated formation energy leaves out.", "The measured volume is a single paper's, mostly at room temperature, and other papers' can differ from it by 1 or 2%.", "The starting structure is a measured one from the Crystallography Open Database, with 3 atoms in the primitive cell.", "A method without structure_from relaxed the crystal itself. Its time sums all of its runs on this crystal, with any search of magnetic orders. A method with structure_from starts from that ground state, whose runs its time leaves out, and so does one with relaxed_again_from, which then relaxes the crystal by its own method. Runs on elements and free atoms, which many crystals share, are mostly left out too. Machines differ, so like runs' times can differ severalfold. K-points are counted before symmetry."], "measured": [{"quantity": "enthalpy of formation", "value": -2.863, "conditions": "at 298 K, taken here to be of the form with space group Fm-3m", "source": "quoted by Vasiliu et al., The Journal of Physical Chemistry A, 2018"}, {"quantity": "cohesive energy", "value": 4.26, "conditions": "as an enthalpy, which we made from the first enthalpy of formation above and the elements' measured enthalpies of atomisation at 298 K", "source": "for the elements, McBride et al., NASA Glenn Coefficients for Calculating Thermodynamic Properties of Individual Species, 2002; Cox et al., CODATA Key Values for Thermodynamics, 1989", "remark": "Vibrations, and the free atoms' spin–orbit coupling, usually put such a value below the cohesive energy that is calculated without them, most of all with light or with heavy elements."}], "calculated": {"learned potentials": [{"method": "MACE-MPA-0 (a learned potential that was trained on PBE), at its own relaxed structure and not DFT's", "program": "UPET 0.3.1; MACE 0.3.16; ASE 3.30", "values": {"formation energy": -2.489}, "minus_measured": {"formation energy": 0.374}, "vCPU_hours": 0.23, "longest_run": "The learned potentials MACE-MPA-0, PET-MAD, PET-OMat and PET-OMATPES, relaxation in each (38 atoms): 41 s on 4 vCPUs (AMD EPYC)", "time_is_shared_with": ["PET-MAD", "PET-OMATPES", "PET-OMat"]}, {"method": "PET-MAD (a learned potential that was trained on r²SCAN), at its own relaxed structure and not DFT's", "program": "UPET 0.3.1; MACE 0.3.16; ASE 3.30", "values": {"formation energy": -2.873}, "minus_measured": {"formation energy": -0.01}, "vCPU_hours": 0.23, "longest_run": "The learned potentials MACE-MPA-0, PET-MAD, PET-OMat and PET-OMATPES, relaxation in each (38 atoms): 41 s on 4 vCPUs (AMD EPYC)", "time_is_shared_with": ["PET-OMATPES", "PET-OMat", "MACE-MPA-0"]}, {"method": "PET-OMat (a learned potential that was trained on PBE), at its own relaxed structure and not DFT's", "program": "UPET 0.3.1; MACE 0.3.16; ASE 3.30", "values": {"formation energy": -2.485}, "minus_measured": {"formation energy": 0.378}, "vCPU_hours": 0.23, "longest_run": "The learned potentials MACE-MPA-0, PET-MAD, PET-OMat and PET-OMATPES, relaxation in each (38 atoms): 41 s on 4 vCPUs (AMD EPYC)", "time_is_shared_with": ["PET-MAD", "PET-OMATPES", "MACE-MPA-0"]}, {"method": "PET-OMATPES (a learned potential that was trained on r²SCAN), at its own relaxed structure and not DFT's", "program": "UPET 0.3.1; MACE 0.3.16; ASE 3.30", "values": {"formation energy": -2.839}, "minus_measured": {"formation energy": 0.024}, "vCPU_hours": 0.23, "longest_run": "The learned potentials MACE-MPA-0, PET-MAD, PET-OMat and PET-OMATPES, relaxation in each (38 atoms): 41 s on 4 vCPUs (AMD EPYC)", "time_is_shared_with": ["PET-MAD", "PET-OMat", "MACE-MPA-0"]}], "the local density approximation": [{"method": "LDA", "program": "our DFT code", "notes": ["Its PAW files were made for PBE, and in tests two programs' LDA formation energies typically differed by 0.01 eV per atom, and by 0.02 in oxides."], "values": {"formation energy": -2.75}, "minus_measured": {"formation energy": 0.113}, "volume_above_measured_percent": -7.2, "vCPU_hours": 0.014, "longest_run": "Our DFT code, LDA single point with band energies (3 atoms, 5×5×5 k-mesh, bands at 17 k-points): 4 s on 4 vCPUs (Intel Xeon)"}], "GGAs": [{"method": "BLYP", "program": "our DFT code", "values": {"formation energy": -2.618}, "minus_measured": {"formation energy": 0.245}, "volume_above_measured_percent": 7.8, "vCPU_hours": 0.01, "longest_run": "Our DFT code, BLYP relaxation (3 atoms, 5×5×5 k-mesh, 4 steps): 4 s on 4 vCPUs (Intel Xeon)"}, {"method": "PBE", "program": "VASP 6.6.1", "values": {"formation energy": -2.53}, "minus_measured": {"formation energy": 0.333}, "volume_above_measured_percent": 2.8}, {"method": "PBE", "program": "our DFT code", "values": {"formation energy": -2.541}, "minus_measured": {"formation energy": 0.322}, "volume_above_measured_percent": 3.0, "vCPU_hours": 0.0056, "longest_run": "Our DFT code, PBE single point (3 atoms, 5×5×5 k-mesh, spin-polarised): 1 s on 4 vCPUs (Intel Xeon)"}, {"method": "PBEsol", "program": "our DFT code", "values": {"formation energy": -2.577}, "minus_measured": {"formation energy": 0.286}, "volume_above_measured_percent": -2.7, "vCPU_hours": 0.013, "longest_run": "Our DFT code, PBEsol relaxation (3 atoms, 5×5×5 k-mesh, 4 steps): 3 s on 4 vCPUs (Intel Xeon)"}, {"method": "PBEsol", "program": "VASP 6.6.1", "values": {"formation energy": -2.567}, "minus_measured": {"formation energy": 0.296}, "volume_above_measured_percent": -2.7}, {"method": "revPBE", "program": "our DFT code", "values": {"formation energy": -2.44}, "minus_measured": {"formation energy": 0.423}, "volume_above_measured_percent": 7.8, "vCPU_hours": 0.012, "longest_run": "Our DFT code, revPBE relaxation (3 atoms, 5×5×5 k-mesh, 4 steps): 4 s on 4 vCPUs (Intel Xeon)", "notes_on_the_results": {"notes": ["Its formation energy is from fcc Sr (space group Fm-3m, ferromagnetic in revPBE, unlike the real metal) and Cl₂ molecules."]}}, {"method": "RPBE", "program": "our DFT code", "notes": ["Its formation energy is from fcc Sr (space group Fm-3m, ferromagnetic in RPBE, unlike the real metal) and Cl₂ molecules."], "values": {"formation energy": -2.449}, "minus_measured": {"formation energy": 0.414}, "volume_above_measured_percent": 9.4, "vCPU_hours": 0.014, "longest_run": "Our DFT code, RPBE relaxation (3 atoms, 5×5×5 k-mesh, 5 steps): 5 s on 4 vCPUs (Intel Xeon)"}], "GGAs with dispersion forces": [{"method": "BEEF-vdW", "program": "VASP 6.6.1", "values": {"formation energy": -2.703}, "minus_measured": {"formation energy": 0.16}, "volume_above_measured_percent": 5.6}, {"method": "optB86b-vdW", "program": "VASP 6.6.1", "values": {"formation energy": -2.751}, "minus_measured": {"formation energy": 0.112}, "volume_above_measured_percent": -0.9}, {"method": "optB88-vdW", "program": "VASP 6.6.1", "values": {"formation energy": -2.815}, "minus_measured": {"formation energy": 0.048}, "volume_above_measured_percent": -0.1}, {"method": "PBE+D3", "program": "our DFT code", "values": {"formation energy": -2.684}, "minus_measured": {"formation energy": 0.179}, "volume_above_measured_percent": -0.6, "vCPU_hours": 0.0089, "longest_run": "Our DFT code, PBE+D3 relaxation (3 atoms, 5×5×5 k-mesh, 3 steps): 2 s on 4 vCPUs (Intel Xeon)"}, {"method": "rev-vdW-DF2", "program": "VASP 6.6.1", "values": {"formation energy": -2.716}, "minus_measured": {"formation energy": 0.147}, "volume_above_measured_percent": -0.5}, {"method": "revPBE+D3", "program": "our DFT code", "values": {"formation energy": -2.702}, "minus_measured": {"formation energy": 0.161}, "volume_above_measured_percent": 0.4, "vCPU_hours": 0.021, "longest_run": "Our DFT code, revPBE+D3 single point with band energies (3 atoms, 5×5×5 k-mesh, bands at 47 k-points): 6 s on 4 vCPUs (Intel Xeon)"}, {"method": "rVV10", "program": "VASP 6.6.1", "values": {"formation energy": -2.746}, "minus_measured": {"formation energy": 0.117}, "volume_above_measured_percent": 0.5}, {"method": "vdW-DF-cx", "program": "VASP 6.6.1", "values": {"formation energy": -2.698}, "minus_measured": {"formation energy": 0.165}, "volume_above_measured_percent": -1.5}, {"method": "vdW-DF2", "program": "VASP 6.6.1", "values": {"formation energy": -2.86}, "minus_measured": {"formation energy": 0.003}, "volume_above_measured_percent": 6.3}, {"method": "vdW-DF3-opt2", "program": "VASP 6.6.1", "values": {"formation energy": -2.742}, "minus_measured": {"formation energy": 0.121}, "volume_above_measured_percent": -1.6}, {"method": "BEEF-vdW, with its ensemble's spread", "program": "VASP 6.6.1", "relaxed_again_from": "r²SCAN+rVV10", "uncertainty_of_the_calculation": {"formation energy": 0.22}, "values": {"formation energy": -2.703}, "minus_measured": {"formation energy": 0.16}}], "meta-GGAs": [{"method": "LAK", "program": "VASP 6.6.1", "values": {"formation energy": -2.942}, "minus_measured": {"formation energy": -0.079}, "volume_above_measured_percent": 1.7}, {"method": "MS2", "program": "VASP 6.6.1", "values": {"formation energy": -2.658}, "minus_measured": {"formation energy": 0.205}, "volume_above_measured_percent": 0.4}, {"method": "revTPSS", "program": "VASP 6.6.1", "notes": ["In our tests this functional took one or more elements, which it isn't run on, to energies that seem too low by over 0.1 eV per atom. A compound could do the same."], "values": {"formation energy": -2.588}, "minus_measured": {"formation energy": 0.275}, "volume_above_measured_percent": 1.5}, {"method": "r²SCAN", "program": "our DFT code", "notes": ["Its formation energy is from fcc Sr (space group Fm-3m, ferromagnetic in r²SCAN, unlike the real metal; the moments lower it by about 8 meV per atom) and Cl₂ molecules."], "values": {"formation energy": -2.853, "cohesive energy": 4.32}, "minus_measured": {"formation energy": 0.01, "cohesive energy": 0.06}, "volume_above_measured_percent": 1.0, "vCPU_hours": 0.018, "longest_run": "Our DFT code, r²SCAN relaxation (3 atoms, 5×5×5 k-mesh, 3 steps): 6 s on 4 vCPUs (Intel Xeon)"}, {"method": "r²SCAN", "program": "VASP 6.6.1", "notes": ["Its formation energy is from fcc Sr (space group Fm-3m, ferromagnetic in r²SCAN, unlike the real metal; the moments lower it by about 8 meV per atom) and Cl₂ molecules."], "values": {"formation energy": -2.847, "cohesive energy": 4.3}, "minus_measured": {"formation energy": 0.016, "cohesive energy": 0.04}, "volume_above_measured_percent": 0.9}, {"method": "r²SCAN", "program": "ABINIT 10.8.3", "notes": ["Its formation energy is from fcc Sr (space group Fm-3m, ferromagnetic in r²SCAN, unlike the real metal; the moments lower it by about 8 meV per atom) and Cl₂ molecules."], "values": {"formation energy": -2.856}, "minus_measured": {"formation energy": 0.007}, "volume_above_measured_percent": 1.0}, {"method": "r²SCAN+D3", "program": "our DFT code", "notes": ["Its formation energy is from fcc Sr (space group Fm-3m, ferromagnetic in r²SCAN+D3, unlike the real metal; the moments lower it by about 8 meV per atom) and Cl₂ molecules."], "values": {"formation energy": -2.928}, "minus_measured": {"formation energy": -0.065}, "volume_above_measured_percent": -0.7, "vCPU_hours": 0.019, "longest_run": "Our DFT code, r²SCAN+D3 single point with band energies (3 atoms, 5×5×5 k-mesh, bands at 19 k-points): 4 s on 4 vCPUs (Intel Xeon)"}, {"method": "r²SCAN+D4", "program": "our DFT code", "notes": ["Its formation energy is from fcc Sr (space group Fm-3m, ferromagnetic in r²SCAN+D4, unlike the real metal; the moments lower it by about 8 meV per atom) and Cl₂ molecules."], "values": {"formation energy": -2.91}, "minus_measured": {"formation energy": -0.047}, "volume_above_measured_percent": -0.1, "vCPU_hours": 0.027, "longest_run": "Our DFT code, r²SCAN+D4 relaxation (3 atoms, 5×5×5 k-mesh, 3 steps): 7 s on 4 vCPUs (Intel Xeon)"}, {"method": "r²SCAN+rVV10", "program": "our DFT code", "values": {"formation energy": -2.923, "cohesive energy": 4.45}, "minus_measured": {"formation energy": -0.06, "cohesive energy": 0.19}, "volume_above_measured_percent": -0.9, "vCPU_hours": 0.023, "longest_run": "Our DFT code, r²SCAN+rVV10 relaxation (3 atoms, 5×5×5 k-mesh, 3 steps): 6 s on 4 vCPUs (Intel Xeon)", "notes_on_the_results": {"notes": ["Its formation energy is from fcc Sr (space group Fm-3m, ferromagnetic in r²SCAN+rVV10, unlike the real metal; the moments lower it by about 8 meV per atom) and Cl₂ molecules."]}}, {"method": "r²SCAN-L", "program": "VASP 6.6.1", "notes": ["In our tests this functional took one or more elements, which it isn't run on, to energies that seem too low by over 0.1 eV per atom. A compound could do the same."], "values": {"formation energy": -2.757}, "minus_measured": {"formation energy": 0.106}, "volume_above_measured_percent": -0.4}, {"method": "SCAN", "program": "VASP 6.6.1", "notes": ["Its formation energy is from fcc Sr (space group Fm-3m, ferromagnetic in SCAN, unlike the real metal) and Cl₂ molecules."], "values": {"formation energy": -2.846}, "minus_measured": {"formation energy": 0.017}, "volume_above_measured_percent": -1.2}], "hybrid functionals": [{"method": "B3LYP", "program": "our DFT code", "values": {"formation energy": -2.773}, "minus_measured": {"formation energy": 0.09}, "volume_above_measured_percent": 5.3, "vCPU_hours": 0.087, "longest_run": "Our DFT code, B3LYP relaxation (3 atoms, 4×4×4 k-mesh, 3 steps): 7 s on 16 vCPUs (Intel Xeon)"}, {"method": "HSE06", "program": "our DFT code", "values": {"formation energy": -2.678}, "minus_measured": {"formation energy": 0.185}, "volume_above_measured_percent": 1.6, "vCPU_hours": 0.074, "longest_run": "Our DFT code, r²SCAN relaxation (3 atoms, 5×5×5 k-mesh, 3 steps): 6 s on 4 vCPUs (Intel Xeon)", "notes_on_the_results": {"notes": ["Its formation energy is from fcc Sr (space group Fm-3m, ferromagnetic in the lowest state that our search found in HSE06, unlike the real metal; the moments lower it by about 5 meV per atom) and Cl₂ molecules."]}}, {"method": "HSE06", "program": "VASP 6.6.1", "values": {"formation energy": -2.669}, "minus_measured": {"formation energy": 0.194}, "volume_above_measured_percent": 1.7}, {"method": "HSE06+D3", "program": "our DFT code", "values": {"formation energy": -2.848}, "minus_measured": {"formation energy": 0.015}, "volume_above_measured_percent": -2.9, "vCPU_hours": 0.1, "longest_run": "Our DFT code, r²SCAN+rVV10 single point (3 atoms, 4×4×4 k-mesh): 9 s on 4 vCPUs (Intel Xeon)", "notes_on_the_results": {"notes": ["Its formation energy is from fcc Sr (space group Fm-3m, ferromagnetic in the lowest state that our search found in HSE06+D3, unlike the real metal; the moments lower it by about 5 meV per atom) and Cl₂ molecules."]}}, {"method": "HSEsol", "program": "our DFT code", "values": {"formation energy": -2.722}, "minus_measured": {"formation energy": 0.141}, "volume_above_measured_percent": -2.5, "vCPU_hours": 0.069, "longest_run": "Our DFT code, r²SCAN relaxation (3 atoms, 5×5×5 k-mesh, 3 steps): 6 s on 4 vCPUs (Intel Xeon)", "notes_on_the_results": {"notes": ["Its formation energy is from fcc Sr (space group Fm-3m, ferromagnetic in the lowest state that our search found in HSEsol, unlike the real metal) and Cl₂ molecules."]}}, {"method": "PBE0", "program": "our DFT code", "values": {"formation energy": -2.696}, "minus_measured": {"formation energy": 0.167}, "volume_above_measured_percent": 1.4, "vCPU_hours": 0.07, "longest_run": "Our DFT code, PBE0 relaxation (3 atoms, 4×4×4 k-mesh, 3 steps): 8 s on 16 vCPUs (Intel Xeon)"}, {"method": "r²SCAN0", "program": "our DFT code", "values": {"formation energy": -2.902}, "minus_measured": {"formation energy": -0.039}, "volume_above_measured_percent": 0.3, "vCPU_hours": 0.091, "longest_run": "Our DFT code, r²SCAN0 relaxation (3 atoms, 4×4×4 k-mesh, 3 steps): 13 s on 16 vCPUs (Intel Xeon)", "notes_on_the_results": {"notes": ["Its formation energy is from fcc Sr (space group Fm-3m, ferromagnetic in the lowest state that our search found in r²SCAN0, unlike the real metal) and Cl₂ molecules."]}}, {"method": "r²SCANh", "program": "our DFT code", "values": {"formation energy": -2.874}, "minus_measured": {"formation energy": -0.011}, "volume_above_measured_percent": 1.0, "vCPU_hours": 0.068, "longest_run": "Our DFT code, r²SCANh relaxation (3 atoms, 4×4×4 k-mesh, 2 steps): 8 s on 16 vCPUs (Intel Xeon)", "notes_on_the_results": {"notes": ["Its formation energy is from fcc Sr (space group Fm-3m, ferromagnetic in the lowest state that our search found in r²SCANh, unlike the real metal; the moments lower it by about 15 meV per atom) and Cl₂ molecules."]}}], "the RPA": [{"method": "RPA", "program": "VASP 6.6.1", "structure_from": "r²SCAN+rVV10", "uncertainty_of_the_calculation": {"formation energy": 0.03, "cohesive energy": 0.05}, "notes": ["The RPA's orbitals, r²SCAN's and not PBEsol's, were chosen here partly because they matched measured energies and volumes slightly better, in tests that may have included this crystal."], "values": {"formation energy": -2.85, "cohesive energy": 4.14}, "minus_measured": {"formation energy": 0.01, "cohesive energy": -0.12}}], "quantum Monte Carlo and coupled clusters": [{"method": "AFQMC", "program": "Our DFT code; VASP 6.6.1", "structure_from": "r²SCAN+rVV10", "uncertainty_of_the_calculation": {"cohesive energy": 0.08}, "notes": ["Our DFT code calculated the energy by auxiliary-field quantum Monte Carlo (AFQMC) for the structure that r²SCAN+rVV10 relaxed, in a supercell of 6 atoms at one k-point, with a basis made from PBEsol's orbitals. VASP carried it to the infinite crystal by the random-phase approximation (RPA) on Hartree–Fock orbitals."], "values": {"cohesive energy": 4.34}, "minus_measured": {"cohesive energy": 0.08}}, {"method": "diffusion Monte Carlo", "program": "QMCPACK 4.4.0; Quantum ESPRESSO 7.5", "structure_from": "r²SCAN+rVV10", "uncertainty_of_the_calculation": {"cohesive energy": 0.09}, "values": {"cohesive energy": 4.37}, "minus_measured": {"cohesive energy": 0.11}}]}, "without_a_value": [{"methods": ["AM05 in VASP"], "why": "It ran, and gave no value of this that we count. Its report says: Elemental Cl couldn't be calculated in AM05, so there is no formation energy."}, {"methods": ["OFR2 in VASP"], "why": "Our set-up doesn't run it."}]}